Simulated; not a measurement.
{"formula": "LaIr2", "space_group": "Fd-3m", "property": "cell", "units": {"volume": "Å³ per atom", "a": "Å"}, "notes": ["The measured volume is a single paper's, mostly at room temperature, and other papers' can differ from it by 1 or 2%.", "A calculated cell leaves out zero-point and thermal expansion, unless its method names them.", "The starting structure is a measured one from the Crystallography Open Database, with 6 atoms in the primitive cell.", "A method without structure_from relaxed the crystal itself. Its time sums all of its runs on this crystal, with any search of magnetic orders. A method with structure_from starts from that ground state, whose runs its time leaves out, and so does one with relaxed_again_from, which then relaxes the crystal by its own method. Runs on elements and free atoms, which many crystals share, are mostly left out too. Machines differ, so like runs' times can differ severalfold. K-points are counted before symmetry."], "measured": [{"quantity": "volume", "value": 18.92, "conditions": "at an unlisted temperature", "source": "Compton and Matthias, Acta Crystallographica 12, 651, 1959; COD 2310884"}, {"quantity": "a", "value": 7.686, "conditions": "at an unlisted temperature", "source": "Compton and Matthias, Acta Crystallographica 12, 651, 1959; COD 2310884"}], "calculated": {"learned potentials": [{"method": "MACE-MPA-0 (a learned potential that was trained on PBE), at its own relaxed structure and not DFT's", "program": "UPET 0.3.1; MACE 0.3.16; ASE 3.30", "calculation": "a look by learned potentials", "values": {"volume": 19.41}, "minus_measured": {"volume": 0.49}, "vCPU_hours": 0.3, "longest_run": "The learned potentials MACE-MPA-0, PET-MAD, PET-OMat and PET-OMATPES, relaxation in each (4 atoms): 41 s on 4 vCPUs (AMD EPYC)", "time_is_shared_with": ["PET-MAD", "PET-OMATPES", "PET-OMat"]}, {"method": "PET-MAD (a learned potential that was trained on r²SCAN), at its own relaxed structure and not DFT's", "program": "UPET 0.3.1; MACE 0.3.16; ASE 3.30", "calculation": "a look by learned potentials", "values": {"volume": 19.17}, "minus_measured": {"volume": 0.25}, "vCPU_hours": 0.3, "longest_run": "The learned potentials MACE-MPA-0, PET-MAD, PET-OMat and PET-OMATPES, relaxation in each (4 atoms): 41 s on 4 vCPUs (AMD EPYC)", "time_is_shared_with": ["PET-OMATPES", "PET-OMat", "MACE-MPA-0"]}, {"method": "PET-OMat (a learned potential that was trained on PBE), at its own relaxed structure and not DFT's", "program": "UPET 0.3.1; MACE 0.3.16; ASE 3.30", "calculation": "a look by learned potentials", "values": {"volume": 19.31}, "minus_measured": {"volume": 0.39}, "vCPU_hours": 0.3, "longest_run": "The learned potentials MACE-MPA-0, PET-MAD, PET-OMat and PET-OMATPES, relaxation in each (4 atoms): 41 s on 4 vCPUs (AMD EPYC)", "time_is_shared_with": ["PET-MAD", "PET-OMATPES", "MACE-MPA-0"]}, {"method": "PET-OMATPES (a learned potential that was trained on r²SCAN), at its own relaxed structure and not DFT's", "program": "UPET 0.3.1; MACE 0.3.16; ASE 3.30", "calculation": "a look by learned potentials", "values": {"volume": 19.07}, "minus_measured": {"volume": 0.15}, "vCPU_hours": 0.3, "longest_run": "The learned potentials MACE-MPA-0, PET-MAD, PET-OMat and PET-OMATPES, relaxation in each (4 atoms): 41 s on 4 vCPUs (AMD EPYC)", "time_is_shared_with": ["PET-MAD", "PET-OMat", "MACE-MPA-0"]}], "the local density approximation": [{"method": "LDA", "program": "our DFT code", "values": {"volume": 18.22, "a": 7.59}, "minus_measured": {"volume": -0.7, "a": -0.096}, "volume_above_measured_percent": -3.7, "vCPU_hours": 0.063, "longest_run": "Our DFT code, LDA single point with band energies (6 atoms, 432 k-points, bands at 72 k-points): 12 s on 4 vCPUs (AMD EPYC)"}], "GGAs": [{"method": "AM05", "program": "VASP 6.6.1", "values": {"volume": 18.45, "a": 7.622}, "minus_measured": {"volume": -0.47, "a": -0.064}, "volume_above_measured_percent": -2.5}, {"method": "BLYP", "program": "our DFT code", "values": {"volume": 20.42, "a": 7.884}, "minus_measured": {"volume": 1.5, "a": 0.198}, "volume_above_measured_percent": 7.9, "vCPU_hours": 0.076, "longest_run": "Our DFT code, BLYP single point with band energies (6 atoms, 7×7×7 k-mesh, bands at 72 k-points): 15 s on 4 vCPUs (AMD EPYC)"}, {"method": "PBE", "program": "VASP 6.6.1", "values": {"volume": 19.31, "a": 7.738}, "minus_measured": {"volume": 0.39, "a": 0.052}, "volume_above_measured_percent": 2.0}, {"method": "PBE", "program": "our DFT code", "values": {"volume": 19.31, "a": 7.738}, "minus_measured": {"volume": 0.39, "a": 0.052}, "volume_above_measured_percent": 2.1, "vCPU_hours": 0.069, "longest_run": "Our DFT code, PBE single point with band energies (6 atoms, 7×7×7 k-mesh, bands at 72 k-points): 11 s on 4 vCPUs (AMD EPYC)"}, {"method": "PBEsol", "program": "our DFT code", "values": {"volume": 18.57, "a": 7.638}, "minus_measured": {"volume": -0.35, "a": -0.048}, "volume_above_measured_percent": -1.9, "vCPU_hours": 0.06, "longest_run": "Our DFT code, PBEsol single point with band energies (6 atoms, 432 k-points, bands at 72 k-points): 12 s on 4 vCPUs (AMD EPYC)"}, {"method": "PBEsol", "program": "VASP 6.6.1", "values": {"volume": 18.56, "a": 7.637}, "minus_measured": {"volume": -0.36, "a": -0.049}, "volume_above_measured_percent": -1.9}, {"method": "revPBE", "program": "our DFT code", "values": {"volume": 19.55, "a": 7.771}, "minus_measured": {"volume": 0.63, "a": 0.085}, "volume_above_measured_percent": 3.3, "vCPU_hours": 0.072, "longest_run": "Our DFT code, revPBE single point with band energies (6 atoms, 7×7×7 k-mesh, bands at 72 k-points): 13 s on 4 vCPUs (AMD EPYC)"}, {"method": "RPBE", "program": "our DFT code", "values": {"volume": 19.65, "a": 7.784}, "minus_measured": {"volume": 0.73, "a": 0.098}, "volume_above_measured_percent": 3.9, "vCPU_hours": 0.063, "longest_run": "Our DFT code, RPBE single point with band energies (6 atoms, 7×7×7 k-mesh, bands at 72 k-points): 13 s on 4 vCPUs (AMD EPYC)"}], "GGAs with dispersion forces": [{"method": "BEEF-vdW", "program": "VASP 6.6.1", "values": {"volume": 19.54, "a": 7.769}, "minus_measured": {"volume": 0.62, "a": 0.083}, "volume_above_measured_percent": 3.3}, {"method": "optB86b-vdW", "program": "VASP 6.6.1", "values": {"volume": 18.94, "a": 7.688}, "minus_measured": {"volume": 0.02, "a": 0.002}, "volume_above_measured_percent": 0.1}, {"method": "optB88-vdW", "program": "VASP 6.6.1", "values": {"volume": 19.36, "a": 7.745}, "minus_measured": {"volume": 0.44, "a": 0.059}, "volume_above_measured_percent": 2.3}, {"method": "PBE+D3", "program": "our DFT code", "values": {"volume": 18.73, "a": 7.661}, "minus_measured": {"volume": -0.19, "a": -0.025}, "volume_above_measured_percent": -1.0, "vCPU_hours": 0.07, "longest_run": "Our DFT code, PBE+D3 single point with band energies (6 atoms, 432 k-points, bands at 72 k-points): 14 s on 4 vCPUs (AMD EPYC)"}, {"method": "rev-vdW-DF2", "program": "VASP 6.6.1", "values": {"volume": 18.98, "a": 7.695}, "minus_measured": {"volume": 0.06, "a": 0.009}, "volume_above_measured_percent": 0.3}, {"method": "revPBE+D3", "program": "our DFT code", "values": {"volume": 18.5, "a": 7.628}, "minus_measured": {"volume": -0.42, "a": -0.058}, "volume_above_measured_percent": -2.2, "vCPU_hours": 0.067, "longest_run": "Our DFT code, revPBE+D3 single point with band energies (6 atoms, 432 k-points, bands at 72 k-points): 14 s on 4 vCPUs (AMD EPYC)"}, {"method": "rVV10", "program": "VASP 6.6.1", "values": {"volume": 19.97, "a": 7.826}, "minus_measured": {"volume": 1.05, "a": 0.14}, "volume_above_measured_percent": 5.6}, {"method": "vdW-DF-cx", "program": "VASP 6.6.1", "values": {"volume": 18.67, "a": 7.653}, "minus_measured": {"volume": -0.25, "a": -0.033}, "volume_above_measured_percent": -1.3}, {"method": "vdW-DF2", "program": "VASP 6.6.1", "values": {"volume": 21.16, "a": 7.979}, "minus_measured": {"volume": 2.24, "a": 0.293}, "volume_above_measured_percent": 11.9}, {"method": "vdW-DF3-opt2", "program": "VASP 6.6.1", "values": {"volume": 18.92, "a": 7.686}, "minus_measured": {"volume": 0.0, "a": 0.0}, "volume_above_measured_percent": 0.0}], "meta-GGAs": [{"method": "LAK", "program": "VASP 6.6.1", "values": {"volume": 19.75, "a": 7.797}, "minus_measured": {"volume": 0.83, "a": 0.111}, "volume_above_measured_percent": 4.4}, {"method": "MS2", "program": "VASP 6.6.1", "values": {"volume": 18.52, "a": 7.632}, "minus_measured": {"volume": -0.4, "a": -0.054}, "volume_above_measured_percent": -2.1}, {"method": "revTPSS", "program": "VASP 6.6.1", "values": {"volume": 18.61, "a": 7.644}, "minus_measured": {"volume": -0.31, "a": -0.042}, "volume_above_measured_percent": -1.6}, {"method": "r²SCAN", "program": "our DFT code", "values": {"volume": 19.04, "a": 7.702}, "minus_measured": {"volume": 0.12, "a": 0.016}, "volume_above_measured_percent": 0.6, "vCPU_hours": 0.092, "longest_run": "Our DFT code, r²SCAN single point with band energies (6 atoms, 7×7×7 k-mesh, bands at 72 k-points): 17 s on 4 vCPUs (AMD EPYC)"}, {"method": "r²SCAN", "program": "VASP 6.6.1", "values": {"volume": 19.01, "a": 7.699}, "minus_measured": {"volume": 0.09, "a": 0.013}, "volume_above_measured_percent": 0.5}, {"method": "r²SCAN", "program": "ABINIT 10.8.3", "values": {"volume": 19.1, "a": 7.71}, "minus_measured": {"volume": 0.18, "a": 0.024}, "volume_above_measured_percent": 1.0}, {"method": "r²SCAN+D3", "program": "our DFT code", "values": {"volume": 18.78, "a": 7.667}, "minus_measured": {"volume": -0.14, "a": -0.019}, "volume_above_measured_percent": -0.7, "vCPU_hours": 0.084, "longest_run": "Our DFT code, r²SCAN+D3 single point with band energies (6 atoms, 432 k-points, bands at 72 k-points): 16 s on 4 vCPUs (AMD EPYC)"}, {"method": "r²SCAN+D4", "program": "our DFT code", "values": {"volume": 18.86, "a": 7.678}, "minus_measured": {"volume": -0.06, "a": -0.008}, "volume_above_measured_percent": -0.3, "vCPU_hours": 0.089, "longest_run": "Our DFT code, r²SCAN+D4 single point with band energies (6 atoms, 7×7×7 k-mesh, bands at 72 k-points): 14 s on 4 vCPUs (AMD EPYC)"}, {"method": "r²SCAN+rVV10", "program": "our DFT code", "values": {"volume": 18.82, "a": 7.672}, "minus_measured": {"volume": -0.1, "a": -0.014}, "volume_above_measured_percent": -0.5, "vCPU_hours": 0.088, "longest_run": "Our DFT code, r²SCAN+rVV10 single point with band energies (6 atoms, 432 k-points, bands at 72 k-points): 13 s on 4 vCPUs (AMD EPYC)"}, {"method": "SCAN", "program": "VASP 6.6.1", "values": {"volume": 18.64, "a": 7.647}, "minus_measured": {"volume": -0.28, "a": -0.039}, "volume_above_measured_percent": -1.5}], "hybrid functionals": [{"method": "B3LYP", "program": "our DFT code", "values": {"volume": 19.79, "a": 7.802}, "minus_measured": {"volume": 0.87, "a": 0.116}, "volume_above_measured_percent": 4.6, "vCPU_hours": 0.98, "longest_run": "Our DFT code, B3LYP relaxation (6 atoms, 5×5×5 k-mesh, 5 steps): 96 s on 16 vCPUs (AMD EPYC)"}, {"method": "HSE06", "program": "our DFT code", "values": {"volume": 18.79, "a": 7.669}, "minus_measured": {"volume": -0.13, "a": -0.017}, "volume_above_measured_percent": -0.7, "vCPU_hours": 0.58, "longest_run": "Our DFT code, HSE06 relaxation (6 atoms, 5×5×5 k-mesh, 5 steps): 45 s on 16 vCPUs (AMD EPYC)"}, {"method": "HSE06", "program": "VASP 6.6.1", "values": {"volume": 18.77, "a": 7.666}, "minus_measured": {"volume": -0.15, "a": -0.02}, "volume_above_measured_percent": -0.8}, {"method": "HSE06+D3", "program": "our DFT code", "values": {"volume": 18.01, "a": 7.561}, "minus_measured": {"volume": -0.91, "a": -0.125}, "volume_above_measured_percent": -4.8, "vCPU_hours": 0.68, "longest_run": "Our DFT code, HSE06+D3 relaxation (6 atoms, 5×5×5 k-mesh, 6 steps): 63 s on 16 vCPUs (AMD EPYC)"}, {"method": "HSEsol", "program": "our DFT code", "values": {"volume": 18.37, "a": 7.611}, "minus_measured": {"volume": -0.55, "a": -0.075}, "volume_above_measured_percent": -2.9, "vCPU_hours": 0.67, "longest_run": "Our DFT code, HSEsol single point (6 atoms, 5×5×5 k-mesh, spin-polarised): 40 s on 16 vCPUs (Intel Xeon)"}, {"method": "PBE0", "program": "our DFT code", "values": {"volume": 18.82, "a": 7.672}, "minus_measured": {"volume": -0.1, "a": -0.014}, "volume_above_measured_percent": -0.5, "vCPU_hours": 0.79, "longest_run": "Our DFT code, PBE0 relaxation (6 atoms, 5×5×5 k-mesh, 5 steps): 54 s on 16 vCPUs (AMD EPYC)"}, {"method": "r²SCAN0", "program": "our DFT code", "values": {"volume": 18.7, "a": 7.656}, "minus_measured": {"volume": -0.22, "a": -0.03}, "volume_above_measured_percent": -1.2, "vCPU_hours": 0.96, "longest_run": "Our DFT code, r²SCAN0 single point (6 atoms, 5×5×5 k-mesh, spin-polarised): 91 s on 16 vCPUs (Intel Xeon)"}, {"method": "r²SCANh", "program": "our DFT code", "values": {"volume": 18.9, "a": 7.683}, "minus_measured": {"volume": -0.02, "a": -0.003}, "volume_above_measured_percent": -0.1, "vCPU_hours": 0.83, "longest_run": "Our DFT code, r²SCANh relaxation (6 atoms, 5×5×5 k-mesh, 4 steps): 1.7 min on 16 vCPUs (Intel Xeon)"}]}, "without_a_value": [{"methods": ["r²SCAN-L in VASP"], "why": "Our set-up doesn't run it."}, {"methods": ["OFR2 in VASP"], "why": "Our set-up doesn't run it."}]}